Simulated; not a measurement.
{"formula": "RbClO3", "space_group": "R3m", "property": "permittivity and refractive index", "units": {}, "notes": ["An index that is measured with visible or near-infrared light lies above its long-wavelength limit, and the more so the nearer the light is to the gap.", "The starting structure is a measured one from the Crystallography Open Database, with 5 atoms in the primitive cell.", "A method without structure_from relaxed the crystal itself. Its time sums all of its runs on this crystal, with any search of magnetic orders. A method with structure_from starts from that ground state, whose runs its time leaves out, and so does one with relaxed_again_from, which then relaxes the crystal by its own method. Runs on elements and free atoms, which many crystals share, are mostly left out too. Machines differ, so like runs' times can differ severalfold. K-points are counted before symmetry."], "measured": [{"quantity": "refractive index along c", "value": 1.484, "conditions": "for light polarised along c, on a powder", "source": "Swanson et al., NBS Circular 539, 1959"}, {"quantity": "refractive index in the basal plane", "value": 1.572, "conditions": "for light polarised in the basal plane, on a powder", "source": "Swanson et al., NBS Circular 539, 1959"}], "calculated": {"the local density approximation": [{"method": "LDA, of the electrons alone, at long wavelengths", "program": "our DFT code", "structure_from": "LDA", "calculation": "the dielectric response", "qualified_as": {"refractive index along c": "where the measurement's wavelength isn't given", "refractive index in the basal plane": "where the measurement's wavelength isn't given"}, "values": {"refractive index along c": 1.56, "refractive index in the basal plane": 1.69}, "vCPU_hours": 0.011, "longest_run": "Our DFT code, LDA DFPT Γ-point phonons, permittivity and Born charges with their ground state (5 atoms, 112 k-points, 112-point k-mesh for the density and further k-points of its own for the field's response): 10 s on 4 vCPUs (AMD EPYC)"}], "GGAs": [{"method": "BLYP, of the electrons alone, at long wavelengths", "program": "our DFT code", "structure_from": "BLYP", "calculation": "the dielectric response", "qualified_as": {"refractive index along c": "where the measurement's wavelength isn't given", "refractive index in the basal plane": "where the measurement's wavelength isn't given"}, "caution": "Some of these results are doubtful; see the notes after them.", "values": {"refractive index along c": 1.4, "refractive index in the basal plane": 1.52}, "vCPU_hours": 0.017, "longest_run": "Our DFT code, BLYP DFPT Γ-point phonons, permittivity and Born charges with their ground state (5 atoms, 108 k-points, 108-point k-mesh for the density and further k-points of its own for the field's response): 15 s on 4 vCPUs (Intel Xeon)", "notes_on_the_results": {"notes": ["Its relaxation moved far from the starting structure, so its bonding may differ from the real crystal's."]}}, {"method": "PBE, of the electrons alone, at long wavelengths", "program": "our DFT code", "structure_from": "PBE", "calculation": "the dielectric response", "qualified_as": {"refractive index along c": "where the measurement's wavelength isn't given", "refractive index in the basal plane": "where the measurement's wavelength isn't given"}, "values": {"refractive index along c": 1.43, "refractive index in the basal plane": 1.54}, "vCPU_hours": 0.03, "longest_run": "Our DFT code, PBE DFPT Γ-point phonons, permittivity and Born charges with their ground state (5 atoms, 108 k-points): 27 s on 4 vCPUs (AMD EPYC)"}, {"method": "PBEsol, of the electrons alone, at long wavelengths", "program": "our DFT code", "structure_from": "PBEsol", "calculation": "the dielectric response", "qualified_as": {"refractive index along c": "where the measurement's wavelength isn't given", "refractive index in the basal plane": "where the measurement's wavelength isn't given"}, "values": {"refractive index along c": 1.5, "refractive index in the basal plane": 1.62}, "vCPU_hours": 0.012, "longest_run": "Our DFT code, PBEsol DFPT Γ-point phonons, permittivity and Born charges with their ground state (5 atoms, 108 k-points, 108-point k-mesh for the density and further k-points of its own for the field's response): 11 s on 4 vCPUs (AMD EPYC)"}, {"method": "revPBE, of the electrons alone, at long wavelengths", "program": "our DFT code", "structure_from": "revPBE", "calculation": "the dielectric response", "qualified_as": {"refractive index along c": "where the measurement's wavelength isn't given", "refractive index in the basal plane": "where the measurement's wavelength isn't given"}, "caution": "Some of these results are doubtful; see the notes after them.", "values": {"refractive index along c": 1.36, "refractive index in the basal plane": 1.47}, "vCPU_hours": 0.013, "longest_run": "Our DFT code, revPBE DFPT Γ-point phonons, permittivity and Born charges with their ground state (5 atoms, 80 k-points, 80-point k-mesh for the density and further k-points of its own for the field's response): 12 s on 4 vCPUs (AMD EPYC)", "notes_on_the_results": {"notes": ["Its relaxation moved far from the starting structure, so its bonding may differ from the real crystal's."]}}, {"method": "RPBE, of the electrons alone, at long wavelengths", "program": "our DFT code", "structure_from": "RPBE", "calculation": "the dielectric response", "qualified_as": {"refractive index along c": "where the measurement's wavelength isn't given", "refractive index in the basal plane": "where the measurement's wavelength isn't given"}, "caution": "Some of these results are doubtful; see the notes after them.", "values": {"refractive index along c": 1.36, "refractive index in the basal plane": 1.46}, "vCPU_hours": 0.014, "longest_run": "Our DFT code, RPBE DFPT Γ-point phonons, permittivity and Born charges with their ground state (5 atoms, 80 k-points, 80-point k-mesh for the density and further k-points of its own for the field's response): 13 s on 4 vCPUs (Intel Xeon)", "notes_on_the_results": {"notes": ["Its relaxation moved far from the starting structure, so its bonding may differ from the real crystal's."]}}], "GGAs with dispersion forces": [{"method": "PBE+D3, of the electrons alone, at long wavelengths", "program": "our DFT code", "structure_from": "PBE+D3", "calculation": "the dielectric response", "qualified_as": {"refractive index along c": "where the measurement's wavelength isn't given", "refractive index in the basal plane": "where the measurement's wavelength isn't given"}, "values": {"refractive index along c": 1.48, "refractive index in the basal plane": 1.6}, "vCPU_hours": 0.027, "longest_run": "Our DFT code, PBE+D3 DFPT Γ-point phonons, permittivity and Born charges with their ground state (5 atoms, 108 k-points): 24 s on 4 vCPUs (AMD EPYC)"}, {"method": "revPBE+D3, of the electrons alone, at long wavelengths", "program": "our DFT code", "structure_from": "revPBE+D3", "calculation": "the dielectric response", "qualified_as": {"refractive index along c": "where the measurement's wavelength isn't given", "refractive index in the basal plane": "where the measurement's wavelength isn't given"}, "values": {"refractive index along c": 1.45, "refractive index in the basal plane": 1.57}, "vCPU_hours": 0.012, "longest_run": "Our DFT code, revPBE+D3 DFPT Γ-point phonons, permittivity and Born charges with their ground state (5 atoms, 108 k-points, 108-point k-mesh for the density and further k-points of its own for the field's response): 11 s on 4 vCPUs (AMD EPYC)"}], "meta-GGAs": [{"method": "r²SCAN+D3, of the electrons alone, at long wavelengths", "program": "our DFT code", "structure_from": "r²SCAN+D3", "calculation": "the dielectric response", "qualified_as": {"refractive index along c": "where the measurement's wavelength isn't given", "refractive index in the basal plane": "where the measurement's wavelength isn't given"}, "values": {"refractive index along c": 1.48, "refractive index in the basal plane": 1.6}, "vCPU_hours": 0.016, "longest_run": "Our DFT code, r²SCAN+D3 DFPT Γ-point phonons, permittivity and Born charges with their ground state (5 atoms, 108 k-points, 108-point k-mesh for the density and further k-points of its own for the field's response): 14 s on 4 vCPUs (AMD EPYC)"}, {"method": "r²SCAN, of the electrons alone, at long wavelengths", "program": "our DFT code", "structure_from": "r²SCAN", "calculation": "the dielectric response", "qualified_as": {"refractive index along c": "where the measurement's wavelength isn't given", "refractive index in the basal plane": "where the measurement's wavelength isn't given"}, "values": {"refractive index along c": 1.47, "refractive index in the basal plane": 1.58}, "vCPU_hours": 0.022, "longest_run": "Our DFT code, r²SCAN DFPT Γ-point phonons, permittivity and Born charges with their ground state (5 atoms, 108 k-points, further k-points of its own for the field's response): 20 s on 4 vCPUs (Intel Xeon)"}, {"method": "r²SCAN, of the electrons alone, at long wavelengths", "program": "VASP 6.6.1", "structure_from": "r²SCAN", "calculation": "the dielectric response", "qualified_as": {"refractive index along c": "where the measurement's wavelength isn't given", "refractive index in the basal plane": "where the measurement's wavelength isn't given"}, "notes": ["VASP calculated the response to a field from finite fields, and the vibrations at Γ from displacements in r²SCAN, for the crystal as our DFT code relaxed it."], "values": {"refractive index along c": 1.47, "refractive index in the basal plane": 1.58}}, {"method": "r²SCAN, of the electrons alone, at long wavelengths", "program": "our DFT code", "structure_from": "r²SCAN+rVV10", "calculation": "the dielectric response", "qualified_as": {"refractive index along c": "where the measurement's wavelength isn't given", "refractive index in the basal plane": "where the measurement's wavelength isn't given"}, "values": {"refractive index along c": 1.49, "refractive index in the basal plane": 1.61}, "vCPU_hours": 0.032, "longest_run": "Our DFT code, r²SCAN+rVV10 finite-difference Γ-point phonons with their ground state (5 atoms, 108 k-points): 23 s on 4 vCPUs (AMD EPYC)"}, {"method": "r²SCAN, of the electrons alone, at long wavelengths", "program": "our DFT code", "structure_from": "r²SCAN+D4", "calculation": "the dielectric response", "qualified_as": {"refractive index along c": "where the measurement's wavelength isn't given", "refractive index in the basal plane": "where the measurement's wavelength isn't given"}, "values": {"refractive index along c": 1.48, "refractive index in the basal plane": 1.6}, "vCPU_hours": 0.041, "longest_run": "Our DFT code, r²SCAN+D4 finite-difference Γ-point phonons with their ground state (5 atoms, 108 k-points): 30 s on 4 vCPUs (Intel Xeon)"}], "hybrid functionals": [{"method": "B3LYP, of the electrons alone, at long wavelengths", "program": "our DFT code", "structure_from": "B3LYP", "calculation": "the dielectric response", "qualified_as": {"refractive index along c": "where the measurement's wavelength isn't given", "refractive index in the basal plane": "where the measurement's wavelength isn't given"}, "values": {"refractive index along c": 1.39, "refractive index in the basal plane": 1.5}, "vCPU_hours": 1.2, "longest_run": "Our DFT code, B3LYP DFPT Γ-point phonons with their ground state (5 atoms, 108 k-points): 3.9 min on 16 vCPUs (AMD EPYC)"}, {"method": "HSE06+D3, of the electrons alone, at long wavelengths", "program": "our DFT code", "structure_from": "HSE06+D3", "calculation": "the dielectric response", "qualified_as": {"refractive index along c": "where the measurement's wavelength isn't given", "refractive index in the basal plane": "where the measurement's wavelength isn't given"}, "values": {"refractive index along c": 1.46, "refractive index in the basal plane": 1.57}, "vCPU_hours": 0.99, "longest_run": "Our DFT code, HSE06 DFPT permittivity and Born charges with their ground state (5 atoms, 32 k-points, 32-point k-mesh for the field's response in a reduced basis, 3×3×3 k-mesh for the exact exchange in that response): 2.6 min on 16 vCPUs (AMD EPYC)"}, {"method": "HSE06, of the electrons alone, at long wavelengths", "program": "our DFT code", "structure_from": "HSE06", "calculation": "the dielectric response", "qualified_as": {"refractive index along c": "where the measurement's wavelength isn't given", "refractive index in the basal plane": "where the measurement's wavelength isn't given"}, "values": {"refractive index along c": 1.41, "refractive index in the basal plane": 1.51}, "vCPU_hours": 2.1, "longest_run": "Our DFT code, HSE06 DFPT permittivity and Born charges with their ground state (5 atoms, 32 k-points, 32-point k-mesh for the field's response in a reduced basis, 3×3×3 k-mesh for the exact exchange in that response): 5.4 min on 16 vCPUs (Intel Xeon)"}, {"method": "HSEsol, of the electrons alone, at long wavelengths", "program": "our DFT code", "structure_from": "HSEsol", "calculation": "the dielectric response", "qualified_as": {"refractive index along c": "where the measurement's wavelength isn't given", "refractive index in the basal plane": "where the measurement's wavelength isn't given"}, "values": {"refractive index along c": 1.46, "refractive index in the basal plane": 1.57}, "vCPU_hours": 2.2, "longest_run": "Our DFT code, HSEsol DFPT permittivity and Born charges with their ground state (5 atoms, 32 k-points, 32-point k-mesh for the field's response in a reduced basis, 3×3×3 k-mesh for the exact exchange in that response): 5.6 min on 16 vCPUs (Intel Xeon)"}, {"method": "PBE0, of the electrons alone, at long wavelengths", "program": "our DFT code", "structure_from": "PBE0", "calculation": "the dielectric response", "qualified_as": {"refractive index along c": "where the measurement's wavelength isn't given", "refractive index in the basal plane": "where the measurement's wavelength isn't given"}, "values": {"refractive index along c": 1.41, "refractive index in the basal plane": 1.51}, "vCPU_hours": 0.91, "longest_run": "Our DFT code, PBE0 DFPT Γ-point phonons with their ground state (5 atoms, 108 k-points): 2.9 min on 16 vCPUs (AMD EPYC)"}, {"method": "r²SCAN0, of the electrons alone, at long wavelengths", "program": "our DFT code", "structure_from": "r²SCAN0", "calculation": "the dielectric response", "qualified_as": {"refractive index along c": "where the measurement's wavelength isn't given", "refractive index in the basal plane": "where the measurement's wavelength isn't given"}, "values": {"refractive index along c": 1.44, "refractive index in the basal plane": 1.54}, "vCPU_hours": 0.81, "longest_run": "Our DFT code, r²SCAN0 DFPT Γ-point phonons with their ground state (5 atoms, 108 k-points): 2.7 min on 16 vCPUs (AMD EPYC)"}, {"method": "r²SCANh, of the electrons alone, at long wavelengths", "program": "our DFT code", "structure_from": "r²SCANh", "calculation": "the dielectric response", "qualified_as": {"refractive index along c": "where the measurement's wavelength isn't given", "refractive index in the basal plane": "where the measurement's wavelength isn't given"}, "values": {"refractive index along c": 1.46, "refractive index in the basal plane": 1.57}, "vCPU_hours": 0.76, "longest_run": "Our DFT code, r²SCANh DFPT Γ-point phonons with their ground state (5 atoms, 108 k-points): 2.5 min on 16 vCPUs (AMD EPYC)"}]}}